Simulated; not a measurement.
{"formula": "YMnO3", "space_group": "P6_3cm", "property": "cell", "units": {"volume": "Å³ per atom", "a": "Å", "c": "Å"}, "notes": ["The measured volume is a single paper's, mostly at room temperature, and other papers' can differ from it by 1 or 2%.", "A calculated cell leaves out zero-point and thermal expansion, unless its method names them.", "The starting structure is a measured one from the Crystallography Open Database, with 30 atoms in the primitive cell.", "The ground states with a U are in r²SCAN+U (U = 1.7 eV on Mn) and PBE+U (U = 3.9 eV on Mn).", "Each ground state has the lowest of a few collinear magnetic orders, which needn't be the real crystal's.", "A method without structure_from relaxed the crystal itself. Its time sums all of its runs on this crystal, with any search of magnetic orders. A method with structure_from starts from that ground state, whose runs its time leaves out, and so does one with relaxed_again_from, which then relaxes the crystal by its own method. Runs on elements and free atoms, which many crystals share, are mostly left out too. Machines differ, so like runs' times can differ severalfold. K-points are counted before symmetry."], "measured": [{"quantity": "volume", "value": 12.41, "conditions": "at 293 K", "source": "Acta Crystallographica C, 2001; COD 2011820"}, {"quantity": "a", "value": 6.139, "conditions": "at 293 K", "source": "Acta Crystallographica C, 2001; COD 2011820"}, {"quantity": "c", "value": 11.407, "conditions": "at 293 K", "source": "Acta Crystallographica C, 2001; COD 2011820"}], "calculated": {"the local density approximation": [{"method": "LDA", "program": "our DFT code", "values": {"volume": 11.67, "a": 5.973, "c": 11.336}, "minus_measured": {"volume": -0.74, "a": -0.166, "c": -0.071}, "volume_above_measured_percent": -5.9, "magnetic_order": "antiferromagnetic, undecided", "vCPU_hours": 6.4, "longest_run": "Our DFT code, LDA single point with band energies (30 atoms, 144 k-points, bands at 208 k-points, spin-polarised): 4.8 min on 16 vCPUs (Intel Xeon)"}], "GGAs": [{"method": "BLYP", "program": "our DFT code", "values": {"volume": 12.93, "a": 6.217, "c": 11.594}, "minus_measured": {"volume": 0.52, "a": 0.078, "c": 0.187}, "volume_above_measured_percent": 4.2, "magnetic_order": "antiferromagnetic", "vCPU_hours": 7.9, "longest_run": "Our DFT code, BLYP single point with band energies (60 atoms, 72 k-points, bands at 53 k-points, spin-polarised): 3.2 min on 16 vCPUs (AMD EPYC)"}, {"method": "PBE", "program": "VASP 6.6.1", "values": {"volume": 12.56, "a": 6.149, "c": 11.503}, "minus_measured": {"volume": 0.15, "a": 0.01, "c": 0.096}, "volume_above_measured_percent": 1.2, "magnetic_order": "antiferromagnetic, undecided"}, {"method": "PBE", "program": "our DFT code", "values": {"volume": 12.55, "a": 6.146, "c": 11.507}, "minus_measured": {"volume": 0.14, "a": 0.007, "c": 0.1}, "volume_above_measured_percent": 1.1, "magnetic_order": "antiferromagnetic, undecided", "vCPU_hours": 5.6, "longest_run": "Our DFT code, PBE single point with band energies (30 atoms, 144 k-points, bands at 210 k-points, spin-polarised): 2.9 min on 16 vCPUs (AMD EPYC)"}, {"method": "PBEsol", "program": "our DFT code", "values": {"volume": 12.07, "a": 6.053, "c": 11.409}, "minus_measured": {"volume": -0.34, "a": -0.086, "c": 0.002}, "volume_above_measured_percent": -2.7, "magnetic_order": "antiferromagnetic, undecided", "vCPU_hours": 6.7, "longest_run": "Our DFT code, PBEsol single point with band energies (30 atoms, 144 k-points, bands at 210 k-points, spin-polarised): 3.3 min on 16 vCPUs (Intel Xeon)"}, {"method": "PBEsol", "program": "VASP 6.6.1", "values": {"volume": 12.08, "a": 6.055, "c": 11.413}, "minus_measured": {"volume": -0.33, "a": -0.084, "c": 0.006}, "volume_above_measured_percent": -2.7, "magnetic_order": "ferrimagnetic, undecided"}, {"method": "revPBE", "program": "our DFT code", "values": {"volume": 12.82, "a": 6.199, "c": 11.556}, "minus_measured": {"volume": 0.41, "a": 0.06, "c": 0.149}, "volume_above_measured_percent": 3.3, "magnetic_order": "ferrimagnetic, undecided", "vCPU_hours": 5.1, "longest_run": "Our DFT code, revPBE single point (30 atoms, 144 k-points, spin-polarised): 2.4 min on 16 vCPUs (Intel Xeon)"}, {"method": "RPBE", "program": "our DFT code", "values": {"volume": 12.92, "a": 6.218, "c": 11.576}, "minus_measured": {"volume": 0.51, "a": 0.079, "c": 0.169}, "volume_above_measured_percent": 4.1, "magnetic_order": "ferrimagnetic, undecided", "vCPU_hours": 5.9, "longest_run": "Our DFT code, RPBE single point (60 atoms, 72 k-points, spin-polarised): 2.6 min on 16 vCPUs (AMD EPYC)"}], "GGAs with dispersion forces": [{"method": "BEEF-vdW", "program": "VASP 6.6.1", "values": {"volume": 12.77, "a": 6.191, "c": 11.542}, "minus_measured": {"volume": 0.36, "a": 0.052, "c": 0.135}, "volume_above_measured_percent": 2.9, "magnetic_order": "ferrimagnetic, undecided"}, {"method": "optB86b-vdW", "program": "VASP 6.6.1", "values": {"volume": 12.32, "a": 6.099, "c": 11.478}, "minus_measured": {"volume": -0.09, "a": -0.04, "c": 0.071}, "volume_above_measured_percent": -0.7, "magnetic_order": "ferrimagnetic"}, {"method": "PBE+D3", "program": "our DFT code", "values": {"volume": 12.33, "a": 6.1, "c": 11.478}, "minus_measured": {"volume": -0.08, "a": -0.039, "c": 0.071}, "volume_above_measured_percent": -0.7, "magnetic_order": "antiferromagnetic, undecided", "vCPU_hours": 6.0, "longest_run": "Our DFT code, PBE+D3 single point with band energies (30 atoms, 144 k-points, bands at 210 k-points, spin-polarised): 3.9 min on 16 vCPUs (Intel Xeon)"}, {"method": "rev-vdW-DF2", "program": "VASP 6.6.1", "values": {"volume": 12.33, "a": 6.099, "c": 11.48}, "minus_measured": {"volume": -0.08, "a": -0.04, "c": 0.073}, "volume_above_measured_percent": -0.7, "magnetic_order": "ferrimagnetic"}, {"method": "revPBE+D3", "program": "our DFT code", "values": {"volume": 12.38, "a": 6.106, "c": 11.502}, "minus_measured": {"volume": -0.03, "a": -0.033, "c": 0.095}, "volume_above_measured_percent": -0.2, "magnetic_order": "antiferromagnetic, undecided", "vCPU_hours": 6.3, "longest_run": "Our DFT code, revPBE+D3 single point with band energies (30 atoms, 144 k-points, bands at 210 k-points, spin-polarised): 4.9 min on 16 vCPUs (Intel Xeon)"}, {"method": "rVV10", "program": "VASP 6.6.1", "values": {"volume": 12.66, "a": 6.154, "c": 11.58}, "minus_measured": {"volume": 0.25, "a": 0.015, "c": 0.173}, "volume_above_measured_percent": 2.0, "magnetic_order": "antiferromagnetic, undecided"}, {"method": "vdW-DF2", "program": "VASP 6.6.1", "values": {"volume": 13.16, "a": 6.244, "c": 11.692}, "minus_measured": {"volume": 0.75, "a": 0.105, "c": 0.285}, "volume_above_measured_percent": 6.0, "magnetic_order": "antiferromagnetic, undecided"}, {"method": "vdW-DF3-opt2", "program": "VASP 6.6.1", "values": {"volume": 12.28, "a": 6.09, "c": 11.468}, "minus_measured": {"volume": -0.13, "a": -0.049, "c": 0.061}, "volume_above_measured_percent": -1.1, "magnetic_order": "antiferromagnetic, undecided"}], "meta-GGAs": [{"method": "LAK", "program": "VASP 6.6.1", "values": {"volume": 12.73, "a": 6.183, "c": 11.537}, "minus_measured": {"volume": 0.32, "a": 0.044, "c": 0.13}, "volume_above_measured_percent": 2.6, "magnetic_order": "ferrimagnetic, undecided"}, {"method": "MS2", "program": "VASP 6.6.1", "values": {"volume": 12.3, "a": 6.101, "c": 11.447}, "minus_measured": {"volume": -0.11, "a": -0.038, "c": 0.04}, "volume_above_measured_percent": -0.9, "magnetic_order": "antiferromagnetic, undecided"}, {"method": "revTPSS", "program": "VASP 6.6.1", "values": {"volume": 12.4, "a": 6.115, "c": 11.486}, "minus_measured": {"volume": -0.01, "a": -0.024, "c": 0.079}, "volume_above_measured_percent": -0.1, "magnetic_order": "ferrimagnetic, undecided"}, {"method": "r²SCAN", "program": "our DFT code", "values": {"volume": 12.35, "a": 6.116, "c": 11.442}, "minus_measured": {"volume": -0.06, "a": -0.023, "c": 0.035}, "volume_above_measured_percent": -0.5, "magnetic_order": "ferrimagnetic, undecided", "vCPU_hours": 5.1, "longest_run": "Our DFT code, r²SCAN single point (60 atoms, 72 k-points, spin-polarised): 9.3 min on 4 vCPUs (Intel Xeon Platinum 8124M)"}, {"method": "r²SCAN", "program": "VASP 6.6.1", "values": {"volume": 12.37, "a": 6.119, "c": 11.444}, "minus_measured": {"volume": -0.04, "a": -0.02, "c": 0.037}, "volume_above_measured_percent": -0.3, "magnetic_order": "ferrimagnetic, undecided"}, {"method": "r²SCAN", "program": "ABINIT 10.8.3", "values": {"volume": 12.37, "a": 6.117, "c": 11.453}, "minus_measured": {"volume": -0.04, "a": -0.022, "c": 0.046}, "volume_above_measured_percent": -0.3, "magnetic_order": "ferrimagnetic, undecided"}, {"method": "r²SCAN+D3", "program": "our DFT code", "values": {"volume": 12.26, "a": 6.097, "c": 11.428}, "minus_measured": {"volume": -0.15, "a": -0.042, "c": 0.021}, "volume_above_measured_percent": -1.2, "magnetic_order": "ferrimagnetic, undecided", "vCPU_hours": 7.2, "longest_run": "Our DFT code, r²SCAN+D3 single point (60 atoms, 72 k-points, spin-polarised): 2.2 min on 16 vCPUs (Intel Xeon)"}, {"method": "r²SCAN+D4", "program": "our DFT code", "values": {"volume": 12.27, "a": 6.1, "c": 11.429}, "minus_measured": {"volume": -0.14, "a": -0.039, "c": 0.022}, "volume_above_measured_percent": -1.1, "magnetic_order": "ferrimagnetic, undecided", "vCPU_hours": 5.7, "longest_run": "Our DFT code, r²SCAN+D4 single point (60 atoms, 54 k-points, spin-polarised, light settings): 2.7 min on 16 vCPUs (Intel Xeon)"}, {"method": "r²SCAN+rVV10", "program": "our DFT code", "values": {"volume": 12.25, "a": 6.093, "c": 11.431}, "minus_measured": {"volume": -0.16, "a": -0.046, "c": 0.024}, "volume_above_measured_percent": -1.3, "magnetic_order": "ferrimagnetic, undecided", "vCPU_hours": 6.3, "longest_run": "Our DFT code, r²SCAN+rVV10 single point with band energies (30 atoms, 144 k-points, bands at 107 k-points, spin-polarised): 2.3 min on 16 vCPUs (Intel Xeon)"}, {"method": "SCAN", "program": "VASP 6.6.1", "values": {"volume": 12.28, "a": 6.101, "c": 11.428}, "minus_measured": {"volume": -0.13, "a": -0.038, "c": 0.021}, "volume_above_measured_percent": -1.1, "magnetic_order": "ferrimagnetic, undecided"}], "functionals with a Hubbard U": [{"method": "PBE+U", "program": "our DFT code", "values": {"volume": 12.88, "a": 6.223, "c": 11.519}, "minus_measured": {"volume": 0.47, "a": 0.084, "c": 0.112}, "volume_above_measured_percent": 3.8, "magnetic_order": "ferromagnetic, undecided", "vCPU_hours": 13, "longest_run": "Our DFT code, PBE+U single point with band energies (30 atoms, 384 k-points, bands at 190 k-points, spin-polarised): 9.2 min on 16 vCPUs (Intel Xeon)"}, {"method": "r²SCAN+U", "program": "our DFT code", "values": {"volume": 12.45, "a": 6.138, "c": 11.446}, "minus_measured": {"volume": 0.04, "a": -0.001, "c": 0.039}, "volume_above_measured_percent": 0.3, "magnetic_order": "ferrimagnetic, undecided", "vCPU_hours": 8.2, "longest_run": "Our DFT code, r²SCAN+U single point (30 atoms, 320 k-points, spin-polarised): 3.9 min on 16 vCPUs (AMD EPYC)"}], "hybrid functionals": [{"method": "B3LYP", "program": "our DFT code", "values": {"volume": 12.64, "a": 6.179, "c": 11.469}, "minus_measured": {"volume": 0.23, "a": 0.04, "c": 0.062}, "volume_above_measured_percent": 1.9, "magnetic_order": "ferrimagnetic, undecided", "vCPU_hours": 20, "longest_run": "Our DFT code, r²SCAN single point (60 atoms, 72 k-points, spin-polarised): 9.3 min on 4 vCPUs (Intel Xeon Platinum 8124M)"}, {"method": "HSE06", "program": "our DFT code", "values": {"volume": 12.33, "a": 6.125, "c": 11.385}, "minus_measured": {"volume": -0.08, "a": -0.014, "c": -0.022}, "volume_above_measured_percent": -0.6, "magnetic_order": "ferrimagnetic, undecided", "vCPU_hours": 18, "longest_run": "Our DFT code, r²SCAN single point (60 atoms, 72 k-points, spin-polarised): 9.3 min on 4 vCPUs (Intel Xeon Platinum 8124M)"}, {"method": "HSE06+D3", "program": "our DFT code", "values": {"volume": 12.08, "a": 6.073, "c": 11.35}, "minus_measured": {"volume": -0.33, "a": -0.066, "c": -0.057}, "volume_above_measured_percent": -2.6, "magnetic_order": "ferrimagnetic, undecided", "vCPU_hours": 17, "longest_run": "Our DFT code, HSE06+D3 single point (30 atoms, 32 k-points, spin-polarised): 5.4 min on 32 vCPUs (Intel Xeon)"}, {"method": "HSEsol", "program": "our DFT code", "values": {"volume": 12.02, "a": 6.067, "c": 11.316}, "minus_measured": {"volume": -0.39, "a": -0.072, "c": -0.091}, "volume_above_measured_percent": -3.1, "magnetic_order": "ferrimagnetic, undecided", "vCPU_hours": 23, "longest_run": "Our DFT code, HSEsol relaxation (30 atoms, 32 k-points, spin-polarised, 5 steps): 10 min on 32 vCPUs (AMD EPYC)"}, {"method": "PBE0", "program": "our DFT code", "values": {"volume": 12.33, "a": 6.124, "c": 11.385}, "minus_measured": {"volume": -0.08, "a": -0.015, "c": -0.022}, "volume_above_measured_percent": -0.7, "magnetic_order": "ferrimagnetic, undecided", "vCPU_hours": 17, "longest_run": "Our DFT code, r²SCAN single point (60 atoms, 72 k-points, spin-polarised): 9.3 min on 4 vCPUs (Intel Xeon Platinum 8124M)"}, {"method": "r²SCAN0", "program": "our DFT code", "values": {"volume": 12.23, "a": 6.104, "c": 11.37}, "minus_measured": {"volume": -0.18, "a": -0.035, "c": -0.037}, "volume_above_measured_percent": -1.5, "magnetic_order": "ferrimagnetic, undecided", "vCPU_hours": 17, "longest_run": "Our DFT code, r²SCAN single point (60 atoms, 72 k-points, spin-polarised): 9.3 min on 4 vCPUs (Intel Xeon Platinum 8124M)"}, {"method": "r²SCANh", "program": "our DFT code", "values": {"volume": 12.31, "a": 6.114, "c": 11.407}, "minus_measured": {"volume": -0.1, "a": -0.025, "c": 0.0}, "volume_above_measured_percent": -0.8, "magnetic_order": "ferrimagnetic, undecided", "vCPU_hours": 14, "longest_run": "Our DFT code, r²SCAN single point (60 atoms, 72 k-points, spin-polarised): 9.3 min on 4 vCPUs (Intel Xeon Platinum 8124M)"}]}, "without_a_value": [{"methods": ["AM05 in VASP"], "why": "Our set-up doesn't run it."}, {"methods": ["optB88-vdW in VASP"], "why": "Our set-up doesn't run it."}, {"methods": ["vdW-DF-cx in VASP"], "why": "It gave no result. The electrons did not reach self-consistency."}, {"methods": ["r²SCAN-L in VASP"], "why": "Our set-up doesn't run it."}, {"methods": ["OFR2 in VASP"], "why": "Our set-up doesn't run it."}], "notes_on_the_results": {"notes_on_several_methods": [{"methods": ["PBEsol in VASP 6.6.1", "revPBE", "RPBE", "BEEF-vdW", "optB86b-vdW", "rev-vdW-DF2", "LAK", "revTPSS", "r²SCAN", "r²SCAN+D3", "r²SCAN+D4", "r²SCAN+rVV10", "SCAN", "r²SCAN+U", "B3LYP", "HSE06", "HSE06+D3", "HSEsol", "PBE0", "r²SCAN0", "r²SCANh"], "note": "Its ground state is ferrimagnetic by opposed spins, unequal in size or number, on sites that are all alike in the starting structure."}]}}